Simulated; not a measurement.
{"formula": "InSb", "space_group": "F-43m", "property": "heat capacity and entropy", "units": {"heat capacity": "J/(K·mol of atoms)", "standard entropy": "J/(K·mol of atoms)"}, "notes": ["A measured heat capacity is at constant pressure, and so tends to lie above one at constant volume. It also includes any share of the spins and of the conduction electrons.", "A measured entropy includes any share of the spins and of the conduction electrons, and what expansion adds, which a value at a fixed volume leaves out.", "The starting structure is a measured one from the Crystallography Open Database, with 2 atoms in the primitive cell.", "A method without structure_from relaxed the crystal itself. Its time sums all of its runs on this crystal, with any search of magnetic orders. A method with structure_from starts from that ground state, whose runs its time leaves out, and so does one with relaxed_again_from, which then relaxes the crystal by its own method. Runs on elements and free atoms, which many crystals share, are mostly left out too. Machines differ, so like runs' times can differ severalfold. K-points are counted before symmetry."], "measured": [{"quantity": "heat capacity", "value": 24.75, "conditions": "at 298.15 K, from a thermochemical table", "source": "quoted by the CRC Handbook of Chemistry and Physics, 2000"}, {"quantity": "standard entropy", "value": 43.1, "conditions": "at 298.15 K, from a thermochemical table", "source": "quoted by the CRC Handbook of Chemistry and Physics, 2000"}], "calculated": {"learned potentials": [{"method": "PET-MAD", "program": "the learned potential PET-MAD", "relaxed_again_from": "r²SCAN+rVV10", "calculation": "harmonic phonons in a learned potential", "qualified_as": {"heat capacity": "harmonic, at constant volume, on a structure that the potential relaxed and DFT didn't, at 298 K", "standard entropy": "harmonic, on a structure that the potential relaxed and DFT didn't, at 298 K"}, "values": {"heat capacity": 24.2, "standard entropy": 43.5}, "minus_measured": {"heat capacity": -0.6, "standard entropy": 0.4}, "vCPU_hours": 0.023, "longest_run": "phonopy, phonon spectrum and thermal properties from given force constants (2 atoms): 2 s on 4 vCPUs (AMD EPYC)"}, {"method": "PET-MAD, quasi-harmonic to first order, at constant pressure, on a structure that the potential relaxed and DFT didn't, at 300 K", "program": "the learned potential PET-MAD", "relaxed_again_from": "r²SCAN+rVV10", "calculation": "quasi-harmonic phonons in a learned potential", "values": {"heat capacity": 24.2}, "minus_measured": {"heat capacity": -0.6}, "vCPU_hours": 0.043, "longest_run": "The learned potential PET-MAD, relaxation, and quasi-harmonic phonons in supercells (2-atom unit cell): 30 s on 4 vCPUs (AMD EPYC)"}, {"method": "PET-OMAD", "program": "the learned potential PET-OMAD", "relaxed_again_from": "r²SCAN+rVV10", "calculation": "harmonic phonons in a learned potential", "qualified_as": {"heat capacity": "harmonic, at constant volume, on a structure that the potential relaxed and DFT didn't, at 298 K", "standard entropy": "harmonic, on a structure that the potential relaxed and DFT didn't, at 298 K"}, "values": {"heat capacity": 24.1, "standard entropy": 43.2}, "minus_measured": {"heat capacity": -0.6, "standard entropy": 0.1}, "vCPU_hours": 0.019, "longest_run": "phonopy, phonon spectrum and thermal properties from given force constants (2 atoms): 1 s on 4 vCPUs (AMD EPYC)"}, {"method": "PET-OMAD, quasi-harmonic to first order, at constant pressure, on a structure that the potential relaxed and DFT didn't, at 300 K", "program": "the learned potential PET-OMAD", "relaxed_again_from": "r²SCAN+rVV10", "calculation": "quasi-harmonic phonons in a learned potential", "values": {"heat capacity": 24.3}, "minus_measured": {"heat capacity": -0.4}, "vCPU_hours": 0.042, "longest_run": "The learned potential PET-OMAD, relaxation, and quasi-harmonic phonons in supercells (2-atom unit cell): 30 s on 4 vCPUs (AMD EPYC)"}, {"method": "PET-OMat", "program": "the learned potential PET-OMat", "relaxed_again_from": "r²SCAN+rVV10", "calculation": "harmonic phonons in a learned potential", "qualified_as": {"heat capacity": "harmonic, at constant volume, on a structure that the potential relaxed and DFT didn't, at 298 K", "standard entropy": "harmonic, on a structure that the potential relaxed and DFT didn't, at 298 K"}, "values": {"heat capacity": 24.3, "standard entropy": 46.3}, "minus_measured": {"heat capacity": -0.4, "standard entropy": 3.2}, "vCPU_hours": 0.016, "longest_run": "phonopy, phonon spectrum and thermal properties from given force constants (2 atoms): 1 s on 4 vCPUs (AMD EPYC)"}], "GGAs": [{"method": "PBEsol, quasi-harmonic to first order, at constant pressure, with the electrons' part, if any, at 300 K, on the crystal relaxed again in that", "program": "The DFT code; the learned potential PET-OMAD; the learned potential PET-MAD; the learned potential PET-OMat", "relaxed_again_from": "r²SCAN+rVV10", "calculation": "quasi-harmonic phonons", "notes": ["Learned potentials only chose its wavevectors and screened its stability."], "values": {"heat capacity": 24.3}, "minus_measured": {"heat capacity": -0.4}, "vCPU_hours": 1.9, "longest_run": "PBEsol single point (12 atoms, 100 k-points): 58 s on 4 vCPUs (Intel Xeon)"}], "meta-GGAs": [{"method": "r²SCAN+rVV10, quasi-harmonic to first order, at constant pressure, with the electrons' part, if any, at 300 K", "program": "The DFT code; the learned potential PET-OMAD; the learned potential PET-MAD; the learned potential PET-OMat", "structure_from": "r²SCAN+rVV10", "calculation": "quasi-harmonic phonons", "notes": ["Learned potentials only chose its wavevectors and screened its stability."], "values": {"heat capacity": 24.2}, "minus_measured": {"heat capacity": -0.6}, "vCPU_hours": 13, "longest_run": "r²SCAN+rVV10 single point (12 atoms, 72 k-points): 2.6 min on 16 vCPUs (Intel Xeon)"}]}, "without_a_value": [{"methods": ["quasi-harmonic phonons in a learned potential (potential: PET-OMat)"], "why": "It ran, and gave no value of this that we count. Its report says: The expansion isn't settled, since some modes change so steeply with strain that the approximation fails by 300 K, as it does near a soft mode or in a very anharmonic crystal."}]}